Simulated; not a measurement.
{"formula": "ScNi", "space_group": "Pm-3m", "property": "formation and cohesive energy", "units": {"formation energy": "eV per atom", "cohesive energy": "eV per atom"}, "notes": ["A measured enthalpy of formation is usually for about 298 K, and from the elements in their standard states. It includes zero-point motion and the heat that the compound and its elements take up from 0 K, which a calculated formation energy leaves out.", "The measured volume is a single paper's, mostly at room temperature, and other papers' can differ from it by 1 or 2%.", "The starting structure is a measured one from the Crystallography Open Database, with 2 atoms in the primitive cell.", "A method without structure_from relaxed the crystal itself. Its time sums all of its runs on this crystal, with any search of magnetic orders. A method with structure_from starts from that ground state, whose runs its time leaves out, and so does one with relaxed_again_from, which then relaxes the crystal by its own method. Runs on elements and free atoms, which many crystals share, are mostly left out too. Machines differ, so like runs' times can differ severalfold. K-points are counted before symmetry."], "notes_on_several_methods": [{"methods": ["B3LYP", "HSE06", "HSE06+D3", "HSEsol", "PBE0", "r²SCAN0", "r²SCANh"], "note": "Elemental Ni's magnetic order and energy are in doubt, since its d orbitals have several states. In our tests in HSE06, a ferromagnet of lower symmetry lay 0.05 eV per atom below the cubic one that was compared."}], "measured": [{"quantity": "enthalpy of formation", "value": -0.463, "conditions": "give or take 0.024, by direct synthesis calorimetry, taken here to be of the form with space group Pm-3m", "source": "Selhaoui and Kleppa, Journal of Alloys and Compounds, 1993"}, {"quantity": "cohesive energy", "value": 4.65, "conditions": "as an enthalpy, which we made from the first enthalpy of formation above and the elements' measured enthalpies of atomisation at 298 K", "source": "for the elements, McBride et al., NASA Glenn Coefficients for Calculating Thermodynamic Properties of Individual Species, 2002", "remark": "Vibrations, and the free atoms' spin–orbit coupling, usually put such a value below the cohesive energy that is calculated without them, most of all with light or with heavy elements."}], "calculated": {"learned potentials": [{"method": "MACE-MPA-0 (a learned potential that was trained on PBE), at its own relaxed structure and not DFT's", "program": "UPET 0.3.1; MACE 0.3.16; ASE 3.30", "values": {"formation energy": -0.501}, "minus_measured": {"formation energy": -0.038}, "vCPU_hours": 0.4, "longest_run": "The learned potentials MACE-MPA-0, PET-MAD, PET-OMat and PET-OMATPES, relaxation in each (24 atoms): 30 s on 4 vCPUs (AMD EPYC)", "time_is_shared_with": ["PET-OMATPES", "PET-OMat"]}, {"method": "PET-OMat (a learned potential that was trained on PBE), at its own relaxed structure and not DFT's", "program": "UPET 0.3.1; MACE 0.3.16; ASE 3.30", "values": {"formation energy": -0.497}, "minus_measured": {"formation energy": -0.034}, "vCPU_hours": 0.4, "longest_run": "The learned potentials MACE-MPA-0, PET-MAD, PET-OMat and PET-OMATPES, relaxation in each (24 atoms): 30 s on 4 vCPUs (AMD EPYC)", "time_is_shared_with": ["PET-OMATPES", "MACE-MPA-0"]}, {"method": "PET-OMATPES (a learned potential that was trained on r²SCAN), at its own relaxed structure and not DFT's", "program": "UPET 0.3.1; MACE 0.3.16; ASE 3.30", "values": {"formation energy": -0.452}, "minus_measured": {"formation energy": 0.011}, "vCPU_hours": 0.4, "longest_run": "The learned potentials MACE-MPA-0, PET-MAD, PET-OMat and PET-OMATPES, relaxation in each (24 atoms): 30 s on 4 vCPUs (AMD EPYC)", "time_is_shared_with": ["PET-OMat", "MACE-MPA-0"]}], "the local density approximation": [{"method": "LDA", "program": "our DFT code", "notes": ["Its PAW files were made for PBE, and in tests two programs' LDA formation energies typically differed by 0.01 eV per atom, and by 0.02 in oxides."], "values": {"formation energy": -0.53}, "minus_measured": {"formation energy": -0.067}, "volume_above_measured_percent": -8.2, "vCPU_hours": 0.057, "longest_run": "Our DFT code, LDA single point (4 atoms, 1,024 k-points, spin-polarised, light settings): 12 s on 4 vCPUs (Intel Xeon)"}], "GGAs": [{"method": "AM05", "program": "VASP 6.6.1", "values": {"formation energy": -0.479}, "minus_measured": {"formation energy": -0.016}, "volume_above_measured_percent": -4.4}, {"method": "BLYP", "program": "our DFT code", "values": {"formation energy": -0.599}, "minus_measured": {"formation energy": -0.136}, "volume_above_measured_percent": 2.9, "vCPU_hours": 0.14, "longest_run": "Our DFT code, BLYP single point (4 atoms, 1,024 k-points, spin-polarised, light settings): 37 s on 4 vCPUs (Intel Xeon)"}, {"method": "PBE", "program": "VASP 6.6.1", "values": {"formation energy": -0.513}, "minus_measured": {"formation energy": -0.05}, "volume_above_measured_percent": -0.2}, {"method": "PBE", "program": "our DFT code", "values": {"formation energy": -0.509}, "minus_measured": {"formation energy": -0.046}, "volume_above_measured_percent": -0.2, "vCPU_hours": 0.066, "longest_run": "Our DFT code, PBE single point (4 atoms, 1,024 k-points, spin-polarised, light settings): 19 s on 4 vCPUs (Intel Xeon)"}, {"method": "PBEsol", "program": "our DFT code", "values": {"formation energy": -0.502}, "minus_measured": {"formation energy": -0.039}, "volume_above_measured_percent": -4.6, "vCPU_hours": 0.069, "longest_run": "Our DFT code, PBEsol single point (4 atoms, 1,024 k-points, spin-polarised, light settings): 19 s on 4 vCPUs (Intel Xeon)"}, {"method": "PBEsol", "program": "VASP 6.6.1", "values": {"formation energy": -0.506}, "minus_measured": {"formation energy": -0.043}, "volume_above_measured_percent": -4.5}, {"method": "revPBE", "program": "our DFT code", "values": {"formation energy": -0.497}, "minus_measured": {"formation energy": -0.034}, "volume_above_measured_percent": 2.1, "vCPU_hours": 0.1, "longest_run": "Our DFT code, revPBE single point (4 atoms, 1,024 k-points, spin-polarised, light settings): 19 s on 4 vCPUs (Intel Xeon)", "notes_on_the_results": {"notes": ["Its formation energy is from hcp Sc (space group P6_3/mmc, ferromagnetic in revPBE, unlike the real metal) and ferromagnetic fcc Ni (space group Fm-3m)."]}}, {"method": "RPBE", "program": "our DFT code", "values": {"formation energy": -0.492}, "minus_measured": {"formation energy": -0.029}, "volume_above_measured_percent": 3.0, "vCPU_hours": 0.11, "longest_run": "Our DFT code, RPBE single point (4 atoms, 1,024 k-points, spin-polarised, light settings): 19 s on 4 vCPUs (Intel Xeon)", "notes_on_the_results": {"notes": ["Its formation energy is from hcp Sc (space group P6_3/mmc, ferromagnetic in RPBE, unlike the real metal) and ferromagnetic fcc Ni (space group Fm-3m)."]}}], "GGAs with dispersion forces": [{"method": "BEEF-vdW", "program": "VASP 6.6.1", "values": {"formation energy": -0.532}, "minus_measured": {"formation energy": -0.069}, "volume_above_measured_percent": 0.5, "notes_on_the_results": {"notes": ["Its formation energy is from hcp Sc (space group P6_3/mmc, ferromagnetic in BEEF-vdW, unlike the real metal) and ferromagnetic fcc Ni (space group Fm-3m)."]}}, {"method": "optB86b-vdW", "program": "VASP 6.6.1", "values": {"formation energy": -0.543}, "minus_measured": {"formation energy": -0.08}, "volume_above_measured_percent": -3.1}, {"method": "optB88-vdW", "program": "VASP 6.6.1", "values": {"formation energy": -0.581}, "minus_measured": {"formation energy": -0.118}, "volume_above_measured_percent": -1.9}, {"method": "PBE+D3", "program": "our DFT code", "values": {"formation energy": -0.533}, "minus_measured": {"formation energy": -0.07}, "volume_above_measured_percent": -4.4, "vCPU_hours": 0.07, "longest_run": "Our DFT code, PBE+D3 single point (4 atoms, 1,024 k-points, spin-polarised, light settings): 18 s on 4 vCPUs (Intel Xeon)"}, {"method": "rev-vdW-DF2", "program": "VASP 6.6.1", "values": {"formation energy": -0.55}, "minus_measured": {"formation energy": -0.087}, "volume_above_measured_percent": -2.8}, {"method": "revPBE+D3", "program": "our DFT code", "values": {"formation energy": -0.539}, "minus_measured": {"formation energy": -0.076}, "volume_above_measured_percent": -5.9, "vCPU_hours": 0.11, "longest_run": "Our DFT code, revPBE+D3 relaxation (2 atoms, 2,916 k-points, spin-polarised, 5 steps): 26 s on 4 vCPUs (Intel Xeon)"}, {"method": "rVV10", "program": "VASP 6.6.1", "values": {"formation energy": -0.533}, "minus_measured": {"formation energy": -0.07}, "volume_above_measured_percent": 0.2}, {"method": "vdW-DF-cx", "program": "VASP 6.6.1", "values": {"formation energy": -0.529}, "minus_measured": {"formation energy": -0.066}, "volume_above_measured_percent": -4.1}, {"method": "vdW-DF2", "program": "VASP 6.6.1", "values": {"formation energy": -0.614}, "minus_measured": {"formation energy": -0.151}, "volume_above_measured_percent": 4.8}, {"method": "vdW-DF3-opt2", "program": "VASP 6.6.1", "values": {"formation energy": -0.554}, "minus_measured": {"formation energy": -0.091}, "volume_above_measured_percent": -3.1}, {"method": "BEEF-vdW, with its ensemble's spread", "program": "VASP 6.6.1", "relaxed_again_from": "r²SCAN", "uncertainty_of_the_calculation": {"formation energy": 0.1}, "values": {"formation energy": -0.532}, "minus_measured": {"formation energy": -0.069}}], "meta-GGAs": [{"method": "LAK", "program": "VASP 6.6.1", "values": {"formation energy": -0.387}, "minus_measured": {"formation energy": 0.076}, "volume_above_measured_percent": 1.8, "notes_on_the_results": {"notes": ["Its formation energy is from hcp Sc (space group P6_3/mmc, ferromagnetic in LAK, unlike the real metal) and ferromagnetic fcc Ni (space group Fm-3m)."]}}, {"method": "MS2", "program": "VASP 6.6.1", "values": {"formation energy": -0.421}, "minus_measured": {"formation energy": 0.042}, "volume_above_measured_percent": -2.8, "notes_on_the_results": {"notes": ["Its formation energy is from hcp Sc (space group P6_3/mmc, ferromagnetic in MS2, unlike the real metal) and ferromagnetic fcc Ni (space group Fm-3m)."]}}, {"method": "revTPSS", "program": "VASP 6.6.1", "notes": ["In our tests this functional took one or more elements, which it isn't run on, to energies that seem too low by over 0.1 eV per atom. A compound could do the same."], "values": {"formation energy": -0.451}, "minus_measured": {"formation energy": 0.012}, "volume_above_measured_percent": -3.9}, {"method": "r²SCAN", "program": "our DFT code", "values": {"formation energy": -0.466, "cohesive energy": 4.81}, "minus_measured": {"formation energy": -0.003, "cohesive energy": 0.16}, "volume_above_measured_percent": -2.3, "vCPU_hours": 0.21, "longest_run": "Our DFT code, r²SCAN relaxation (2 atoms, 2,916 k-points, spin-polarised, 4 steps): 54 s on 4 vCPUs (AMD EPYC 7R43)", "notes_on_the_results": {"notes": ["Its formation energy is from hcp Sc (space group P6_3/mmc, ferromagnetic in r²SCAN, unlike the real metal; the moments lower it by about 40 meV per atom) and ferromagnetic fcc Ni (space group Fm-3m)."]}}, {"method": "r²SCAN", "program": "VASP 6.6.1", "values": {"formation energy": -0.464, "cohesive energy": 4.79}, "minus_measured": {"formation energy": -0.001, "cohesive energy": 0.14}, "volume_above_measured_percent": -2.3, "notes_on_the_results": {"notes": ["Its formation energy is from hcp Sc (space group P6_3/mmc, ferromagnetic in r²SCAN, unlike the real metal; the moments lower it by about 40 meV per atom) and ferromagnetic fcc Ni (space group Fm-3m)."]}}, {"method": "r²SCAN", "program": "ABINIT 10.8.3", "values": {"formation energy": -0.476}, "minus_measured": {"formation energy": -0.013}, "volume_above_measured_percent": -2.1, "notes_on_the_results": {"notes": ["Its formation energy is from hcp Sc (space group P6_3/mmc, ferromagnetic in r²SCAN, unlike the real metal; the moments lower it by about 40 meV per atom) and ferromagnetic fcc Ni (space group Fm-3m)."]}}, {"method": "r²SCAN+D3", "program": "our DFT code", "values": {"formation energy": -0.479}, "minus_measured": {"formation energy": -0.016}, "volume_above_measured_percent": -4.1, "vCPU_hours": 0.19, "longest_run": "Our DFT code, r²SCAN+D3 relaxation (2 atoms, 2,916 k-points, spin-polarised, 6 steps): 35 s on 4 vCPUs (Intel Xeon)", "notes_on_the_results": {"notes": ["Its formation energy is from hcp Sc (space group P6_3/mmc, ferromagnetic in r²SCAN+D3, unlike the real metal; the moments lower it by about 40 meV per atom) and ferromagnetic fcc Ni (space group Fm-3m)."]}}, {"method": "r²SCAN+D4", "program": "our DFT code", "values": {"formation energy": -0.465}, "minus_measured": {"formation energy": -0.002}, "volume_above_measured_percent": -3.2, "vCPU_hours": 0.19, "longest_run": "Our DFT code, r²SCAN+D4 single point (4 atoms, 1,024 k-points, spin-polarised, light settings): 36 s on 4 vCPUs (Intel Xeon)", "notes_on_the_results": {"notes": ["Its formation energy is from hcp Sc (space group P6_3/mmc, ferromagnetic in r²SCAN+D4, unlike the real metal; the moments lower it by about 40 meV per atom) and ferromagnetic fcc Ni (space group Fm-3m)."]}}, {"method": "r²SCAN+rVV10", "program": "our DFT code", "values": {"formation energy": -0.461, "cohesive energy": 5.02}, "minus_measured": {"formation energy": 0.002, "cohesive energy": 0.37}, "volume_above_measured_percent": -3.3, "vCPU_hours": 0.2, "longest_run": "Our DFT code, r²SCAN+rVV10 relaxation (2 atoms, 2,916 k-points, spin-polarised, 4 steps): 34 s on 4 vCPUs (Intel Xeon)", "notes_on_the_results": {"notes": ["Its formation energy is from hcp Sc (space group P6_3/mmc, ferromagnetic in r²SCAN+rVV10, unlike the real metal; the moments lower it by about 40 meV per atom) and ferromagnetic fcc Ni (space group Fm-3m)."]}}], "hybrid functionals": [{"method": "B3LYP", "program": "our DFT code", "values": {"formation energy": -0.603}, "minus_measured": {"formation energy": -0.14}, "volume_above_measured_percent": 0.5, "vCPU_hours": 1.4, "longest_run": "Our DFT code, B3LYP relaxation (2 atoms, 1,372 k-points, 4 steps): 2.4 min on 16 vCPUs (AMD EPYC)", "notes_on_the_results": {"notes": ["Its formation energy is from hcp Sc (space group P6_3/mmc, ferromagnetic in the lowest state that our search found in B3LYP, unlike the real metal) and ferromagnetic fcc Ni (space group Fm-3m)."]}}, {"method": "HSE06", "program": "our DFT code", "values": {"formation energy": -0.47}, "minus_measured": {"formation energy": -0.007}, "volume_above_measured_percent": -1.7, "vCPU_hours": 2.2, "longest_run": "Our DFT code, HSE06 single point (2 atoms, 1,372 k-points, spin-polarised): 3.1 min on 16 vCPUs (AMD EPYC)", "notes_on_the_results": {"notes": ["Its formation energy is from hcp Sc (space group P6_3/mmc, ferromagnetic in the lowest state that our search found in HSE06, unlike the real metal; the moments lower it by about 60 meV per atom) and fcc Ni (space group Fm-3m, antiferromagnetic in the lowest state that our search found in HSE06, unlike the real metal)."]}}, {"method": "HSE06+D3", "program": "our DFT code", "values": {"formation energy": -0.534}, "minus_measured": {"formation energy": -0.071}, "volume_above_measured_percent": -7.0, "vCPU_hours": 1.8, "longest_run": "Our DFT code, HSE06+D3 single point (2 atoms, 1,372 k-points, spin-polarised): 3.2 min on 16 vCPUs (Intel Xeon)", "notes_on_the_results": {"notes": ["Its formation energy is from hcp Sc (space group P6_3/mmc, ferromagnetic in the lowest state that our search found in HSE06+D3, unlike the real metal; the moments lower it by about 60 meV per atom) and ferromagnetic fcc Ni (space group Fm-3m)."]}}, {"method": "HSEsol", "program": "our DFT code", "values": {"formation energy": -0.5}, "minus_measured": {"formation energy": -0.037}, "volume_above_measured_percent": -4.8, "vCPU_hours": 1.1, "longest_run": "Our DFT code, HSEsol relaxation (2 atoms, 1,372 k-points, 4 steps): 93 s on 16 vCPUs (AMD EPYC)", "notes_on_the_results": {"notes": ["Its formation energy is from hcp Sc (space group P6_3/mmc, ferromagnetic in the lowest state that our search found in HSEsol, unlike the real metal) and ferromagnetic fcc Ni (space group Fm-3m)."]}}, {"method": "PBE0", "program": "our DFT code", "values": {"formation energy": -0.462}, "minus_measured": {"formation energy": 0.001}, "volume_above_measured_percent": -1.9, "vCPU_hours": 1.4, "longest_run": "Our DFT code, PBE0 single point (2 atoms, 1,372 k-points, spin-polarised): 81 s on 16 vCPUs (Intel Xeon)", "notes_on_the_results": {"notes": ["Its formation energy is from hcp Sc (space group P6_3/mmc, ferromagnetic in the lowest state that our search found in PBE0, unlike the real metal) and fcc Ni (space group Fm-3m, antiferromagnetic in the lowest state that our search found in PBE0, unlike the real metal)."]}}, {"method": "r²SCAN0", "program": "our DFT code", "values": {"formation energy": -0.349}, "minus_measured": {"formation energy": 0.114}, "volume_above_measured_percent": -3.1, "vCPU_hours": 1.2, "longest_run": "Our DFT code, r²SCAN0 relaxation (2 atoms, 1,372 k-points, 4 steps): 94 s on 16 vCPUs (AMD EPYC)", "notes_on_the_results": {"notes": ["Its formation energy is from hcp Sc (space group P6_3/mmc, ferromagnetic in the lowest state that our search found in r²SCAN0, unlike the real metal) and fcc Ni (space group Fm-3m, antiferromagnetic in the lowest state that our search found in r²SCAN0, unlike the real metal)."]}}, {"method": "r²SCANh", "program": "our DFT code", "values": {"formation energy": -0.458}, "minus_measured": {"formation energy": 0.005}, "volume_above_measured_percent": -2.7, "vCPU_hours": 1.0, "longest_run": "Our DFT code, r²SCANh relaxation (2 atoms, 1,372 k-points, 4 steps): 60 s on 16 vCPUs (AMD EPYC)", "notes_on_the_results": {"notes": ["Its formation energy is from hcp Sc (space group P6_3/mmc, ferromagnetic in the lowest state that our search found in r²SCANh, unlike the real metal; the moments lower it by about 75 meV per atom) and ferromagnetic fcc Ni (space group Fm-3m)."]}}], "the RPA": [{"method": "RPA", "program": "VASP 6.6.1", "structure_from": "r²SCAN", "uncertainty_of_the_calculation": {"formation energy": 0.04, "cohesive energy": 0.33}, "notes": ["The RPA's orbitals, r²SCAN's and not PBEsol's, were chosen here partly because they matched measured energies and volumes slightly better, in tests that may have included this crystal."], "values": {"formation energy": -0.47, "cohesive energy": 4.57}, "minus_measured": {"formation energy": -0.01, "cohesive energy": -0.08}}]}, "without_a_value": [{"methods": ["PBE+U in our DFT code"], "why": "Our set-up doesn't run it: PBE+U's Hubbard U and elements' energies were fitted to oxides, and don't hold in an alloy."}, {"methods": ["SCAN in VASP"], "why": "Our set-up doesn't run it."}, {"methods": ["r²SCAN-L in VASP"], "why": "Our set-up doesn't run it."}, {"methods": ["OFR2 in VASP"], "why": "Our set-up doesn't run it."}, {"methods": ["AFQMC on cohesion, on r²SCAN in our DFT code"], "why": "Our set-up doesn't run it: This set-up of AFQMC has no energy for a free atom of Ni."}, {"methods": ["diffusion Monte Carlo on cohesion, on r²SCAN in our DFT code"], "why": "Our set-up doesn't run it: As it's set up here, diffusion Monte Carlo takes only an insulator without moments, and this crystal isn't one."}]}